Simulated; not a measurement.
{"formula": "Tm", "space_group": "P6_3/mmc", "property": "thermal expansion", "units": {"linear thermal expansion": "10⁻⁶/K"}, "notes": ["The starting structure is a measured one from the Crystallography Open Database, with 2 atoms in the primitive cell.", "Our PAW files hold the 4f electrons of Tm in the core, as those of a trivalent ion, so its 4f moments and levels are left out unless a method treats that shell by name.", "Each ground state has the lowest of a few collinear magnetic orders, which needn't be the real crystal's.", "A method without structure_from relaxed the crystal itself. Its time sums all of its runs on this crystal, with any search of magnetic orders. A method with structure_from starts from that ground state, whose runs its time leaves out, and so does one with relaxed_again_from, which then relaxes the crystal by its own method. Runs on elements and free atoms, which many crystals share, are mostly left out too. Machines differ, so like runs' times can differ severalfold. K-points are counted before symmetry."], "measured": [{"quantity": "linear thermal expansion", "value": 13.3, "conditions": "at room temperature, on a polycrystal", "source": "quoted by Wikipedia"}], "calculated": {"learned potentials": [{"method": "PET-OMat, quasi-harmonic to first order, on a structure that the potential relaxed and DFT didn't, at 300 K", "program": "the learned potential PET-OMat", "relaxed_again_from": "r²SCAN", "calculation": "quasi-harmonic phonons in a learned potential", "qualified_as": {"linear thermal expansion": "a mean over directions"}, "notes": ["The axes are those of its cell in P6_3/mmc, with a = 3.56 and c = 5.53 Å. The values along them are very unsure: the length of our pulls alone can part two equivalent directions by 10 × 10⁻⁶/K, as it did when hcp Zr was treated as orthorhombic. It leaves out electrons, spins, defects, melting and other changes of phase, and any anharmonicity beyond the modes' shift with strain.", "This first-order formula was chosen here over the full quasi-harmonic one because it matched measured expansions better, and this crystal may have been among those compared."], "values": {"linear thermal expansion": 9.45}, "minus_measured": {"linear thermal expansion": -3.85}, "vCPU_hours": 0.049, "longest_run": "The learned potential PET-OMat, relaxation, and quasi-harmonic phonons in supercells (2-atom unit cell): 30 s on 4 vCPUs (AMD EPYC)"}], "GGAs": [{"method": "PBEsol, quasi-harmonic to first order, at 300 K, on the crystal relaxed again in that", "program": "The DFT code; the learned potential PET-OMat", "relaxed_again_from": "r²SCAN", "calculation": "quasi-harmonic phonons", "qualified_as": {"linear thermal expansion": "a mean over directions"}, "notes": ["Learned potentials only chose its wavevectors and screened its stability.", "This first-order formula was chosen here over the full quasi-harmonic one because it matched measured expansions better, and this crystal may have been among those compared."], "values": {"linear thermal expansion": 7.78}, "minus_measured": {"linear thermal expansion": -5.52}, "vCPU_hours": 0.28, "longest_run": "PBEsol single point (8 atoms, 140 k-points, 530 eV cutoff): 17 s on 4 vCPUs (AMD EPYC)"}], "meta-GGAs": [{"method": "r²SCAN, quasi-harmonic to first order, at 300 K", "program": "The DFT code; the learned potential PET-OMat", "structure_from": "r²SCAN", "calculation": "quasi-harmonic phonons", "magnetic_order_of_its_ground_state": "ferromagnetic", "qualified_as": {"linear thermal expansion": "a mean over directions"}, "notes": ["Learned potentials only chose its wavevectors and screened its stability.", "This first-order formula was chosen here over the full quasi-harmonic one because it matched measured expansions better, and this crystal may have been among those compared."], "values": {"linear thermal expansion": 8.17}, "minus_measured": {"linear thermal expansion": -5.13}, "vCPU_hours": 3.6, "longest_run": "r²SCAN single point (8 atoms, 140 k-points, spin-polarised): 92 s on 16 vCPUs (Intel Xeon)"}]}, "without_a_value": [{"methods": ["quasi-harmonic phonons in a learned potential (potential: PET-MAD), on r²SCAN"]}, {"methods": ["quasi-harmonic phonons in a learned potential (potential: PET-OMAD), on r²SCAN"]}]}